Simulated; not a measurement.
{"formula": "LaNi5", "space_group": "P6/mmm", "property": "magnetic order and moments", "units": {}, "notes": ["The measured volume is a single paper's, mostly at room temperature, and other papers' can differ from it by 1 or 2%.", "The starting structure is a measured one from the Crystallography Open Database, with 6 atoms in the primitive cell.", "Each ground state has the lowest of a few collinear magnetic orders, which needn't be the real crystal's.", "A method without structure_from relaxed the crystal itself. Its time sums all of its runs on this crystal, with any search of magnetic orders. A method with structure_from starts from that ground state, whose runs its time leaves out, and so does one with relaxed_again_from, which then relaxes the crystal by its own method. Runs on elements and free atoms, which many crystals share, are mostly left out too. Machines differ, so like runs' times can differ severalfold. K-points are counted before symmetry."], "measured": [{"quantity": "magnetic order", "value": "none", "conditions": "from the magnetic susceptibility", "source": "Schlapbach, Journal of Physics F Metal Physics, 1980"}], "calculated": {"the local density approximation": [{"method": "LDA, among collinear orders", "program": "our DFT code", "qualified_as": {"magnetic order": "with moments that are too faint to trust"}, "values": {"magnetic order": "ferromagnetic"}, "volume_above_measured_percent": -8.7, "vCPU_hours": 0.32, "longest_run": "Our DFT code, LDA single point (12 atoms, 288 k-points, spin-polarised, light settings): 55 s on 4 vCPUs (Intel Xeon)"}], "GGAs": [{"method": "AM05, among collinear orders", "program": "VASP 6.6.1", "qualified_as": {"magnetic order": "undecided"}, "values": {"magnetic order": "ferromagnetic"}, "volume_above_measured_percent": -5.7}, {"method": "BLYP, among collinear orders", "program": "our DFT code", "values": {"magnetic order": "ferromagnetic"}, "volume_above_measured_percent": 4.9, "vCPU_hours": 0.5, "longest_run": "Our DFT code, BLYP single point (6 atoms, 441 k-points, spin-polarised, light settings): 1.8 min on 4 vCPUs (Intel Xeon)"}, {"method": "PBE, among collinear orders", "program": "our DFT code", "values": {"magnetic order": "ferromagnetic"}, "volume_above_measured_percent": -0.5, "vCPU_hours": 0.37, "longest_run": "Our DFT code, PBE single point (6 atoms, 441 k-points, spin-polarised, light settings): 78 s on 4 vCPUs (AMD EPYC)"}, {"method": "PBEsol, among collinear orders", "program": "our DFT code", "qualified_as": {"magnetic order": "undecided"}, "values": {"magnetic order": "ferromagnetic"}, "volume_above_measured_percent": -5.4, "vCPU_hours": 0.58, "longest_run": "Our DFT code, PBEsol single point (6 atoms, 441 k-points, spin-polarised, light settings): 61 s on 4 vCPUs (Intel Xeon)"}, {"method": "revPBE, among collinear orders", "program": "our DFT code", "values": {"magnetic order": "ferromagnetic"}, "volume_above_measured_percent": 1.7, "vCPU_hours": 0.43, "longest_run": "Our DFT code, revPBE single point (6 atoms, 441 k-points, spin-polarised, light settings): 73 s on 4 vCPUs (Intel Xeon)"}, {"method": "RPBE, among collinear orders", "program": "our DFT code", "values": {"magnetic order": "ferromagnetic"}, "volume_above_measured_percent": 2.5, "vCPU_hours": 0.54, "longest_run": "Our DFT code, RPBE single point (6 atoms, 441 k-points, spin-polarised, light settings): 2.3 min on 4 vCPUs (Intel Xeon)"}], "GGAs with dispersion forces": [{"method": "BEEF-vdW, among collinear orders", "program": "VASP 6.6.1", "values": {"magnetic order": "ferromagnetic"}, "volume_above_measured_percent": 1.9}, {"method": "optB86b-vdW, among collinear orders", "program": "VASP 6.6.1", "values": {"magnetic order": "ferromagnetic"}, "volume_above_measured_percent": -3.1}, {"method": "optB88-vdW, among collinear orders", "program": "VASP 6.6.1", "values": {"magnetic order": "ferromagnetic"}, "volume_above_measured_percent": -1.1}, {"method": "PBE+D3, among collinear orders", "program": "our DFT code", "values": {"magnetic order": "ferromagnetic"}, "volume_above_measured_percent": -4.2, "vCPU_hours": 0.46, "longest_run": "Our DFT code, PBE+D3 single point (6 atoms, 441 k-points, spin-polarised, light settings): 49 s on 4 vCPUs (AMD EPYC)"}, {"method": "rev-vdW-DF2, among collinear orders", "program": "VASP 6.6.1", "values": {"magnetic order": "ferromagnetic"}, "volume_above_measured_percent": -2.6}, {"method": "revPBE+D3, among collinear orders", "program": "our DFT code", "values": {"magnetic order": "ferromagnetic"}, "volume_above_measured_percent": -5.3, "vCPU_hours": 0.37, "longest_run": "Our DFT code, revPBE+D3 single point (6 atoms, 441 k-points, spin-polarised, light settings): 65 s on 4 vCPUs (AMD EPYC)"}, {"method": "rVV10, among collinear orders", "program": "VASP 6.6.1", "values": {"magnetic order": "ferromagnetic"}, "volume_above_measured_percent": 1.4}, {"method": "vdW-DF-cx, among collinear orders", "program": "VASP 6.6.1", "values": {"magnetic order": "ferromagnetic"}, "volume_above_measured_percent": -4.6}, {"method": "vdW-DF2, among collinear orders", "program": "VASP 6.6.1", "values": {"magnetic order": "ferromagnetic"}, "volume_above_measured_percent": 8.2}, {"method": "vdW-DF3-opt2, among collinear orders", "program": "VASP 6.6.1", "values": {"magnetic order": "ferromagnetic"}, "volume_above_measured_percent": -3.0}], "meta-GGAs": [{"method": "LAK, among collinear orders", "program": "VASP 6.6.1", "values": {"magnetic order": "ferromagnetic"}, "volume_above_measured_percent": 3.5}, {"method": "MS2, among collinear orders", "program": "VASP 6.6.1", "notes": ["In our tests on magnetic metals, MS2's runs in VASP on one structure settled in states up to 0.17 eV per atom apart."], "values": {"magnetic order": "ferromagnetic"}, "volume_above_measured_percent": -4.8}, {"method": "revTPSS, among collinear orders", "program": "VASP 6.6.1", "values": {"magnetic order": "ferromagnetic"}, "volume_above_measured_percent": -5.4}, {"method": "r²SCAN+D3, among collinear orders", "program": "our DFT code", "notes": ["In our tests, without D3, r²SCAN made most magnetic metals' net moments too large, a few by over half. A weak moment can be several times too large, and even a large one may not be real."], "values": {"magnetic order": "ferromagnetic"}, "volume_above_measured_percent": -4.9, "vCPU_hours": 1.4, "longest_run": "Our DFT code, r²SCAN+D3 relaxation (12 atoms, 504 k-points, spin-polarised, 5 steps): 2.3 min on 16 vCPUs (Intel Xeon)"}, {"method": "r²SCAN+D4, among collinear orders", "program": "our DFT code", "notes": ["In our tests, without D4, r²SCAN made most magnetic metals' net moments too large, a few by over half. A weak moment can be several times too large, and even a large one may not be real."], "values": {"magnetic order": "ferromagnetic"}, "volume_above_measured_percent": -4.2, "vCPU_hours": 1.4, "longest_run": "Our DFT code, r²SCAN+D4 relaxation (12 atoms, 504 k-points, spin-polarised, 5 steps): 2.5 min on 16 vCPUs (AMD EPYC)"}, {"method": "r²SCAN+rVV10, among collinear orders", "program": "our DFT code", "notes": ["In our tests, without rVV10, r²SCAN made most magnetic metals' net moments too large, a few by over half. A weak moment can be several times too large, and even a large one may not be real."], "values": {"magnetic order": "ferromagnetic"}, "volume_above_measured_percent": -4.5, "vCPU_hours": 2.7, "longest_run": "Our DFT code, r²SCAN+rVV10 relaxation (12 atoms, 504 k-points, spin-polarised, 5 steps): 5.0 min on 16 vCPUs (Intel Xeon)"}, {"method": "r²SCAN, among collinear orders", "program": "our DFT code", "notes": ["In our tests r²SCAN made most magnetic metals' net moments too large, a few by over half. A weak moment can be several times too large, and even a large one may not be real."], "values": {"magnetic order": "ferromagnetic"}, "volume_above_measured_percent": -3.3, "vCPU_hours": 2.7, "longest_run": "Our DFT code, r²SCAN relaxation (12 atoms, 504 k-points, spin-polarised, 5 steps): 7.2 min on 16 vCPUs (Intel Xeon)"}, {"method": "r²SCAN, among collinear orders", "program": "VASP 6.6.1", "notes": ["In our tests r²SCAN made most magnetic metals' net moments too large, a few by over half. A weak moment can be several times too large, and even a large one may not be real."], "values": {"magnetic order": "ferromagnetic"}, "volume_above_measured_percent": -3.4}], "hybrid functionals": [{"method": "B3LYP, among a few collinear orders from r²SCAN's search", "program": "our DFT code", "qualified_as": {"magnetic order": "its energy against the other sort of order wasn't established"}, "values": {"magnetic order": "ferromagnetic"}, "volume_above_measured_percent": 3.5, "vCPU_hours": 71, "longest_run": "Our DFT code, B3LYP relaxation (12 atoms, 126 k-points, spin-polarised, 10 steps): 61 min on 32 vCPUs (AMD EPYC)"}, {"method": "HSE06+D3, among a few collinear orders from r²SCAN's search", "program": "our DFT code", "qualified_as": {"magnetic order": "its energy against the other sort of order wasn't established"}, "values": {"magnetic order": "ferromagnetic"}, "volume_above_measured_percent": -5.9, "vCPU_hours": 18, "longest_run": "Our DFT code, HSE06+D3 single point (12 atoms, 126 k-points, spin-polarised): 15 min on 32 vCPUs (AMD EPYC)"}, {"method": "HSE06, among a few collinear orders from r²SCAN's search", "program": "our DFT code", "qualified_as": {"magnetic order": "its energy against the other sort of order wasn't established"}, "values": {"magnetic order": "ferromagnetic"}, "volume_above_measured_percent": 1.7, "vCPU_hours": 26, "longest_run": "Our DFT code, HSE06 relaxation (12 atoms, 126 k-points, spin-polarised, 7 steps): 23 min on 32 vCPUs (AMD EPYC)"}, {"method": "HSEsol, among a few collinear orders from r²SCAN's search", "program": "our DFT code", "qualified_as": {"magnetic order": "its energy against the other sort of order wasn't established"}, "values": {"magnetic order": "ferromagnetic"}, "volume_above_measured_percent": -4.5, "vCPU_hours": 17, "longest_run": "Our DFT code, HSEsol relaxation (6 atoms, 252 k-points, spin-polarised, 6 steps): 20 min on 16 vCPUs (Intel Xeon)"}, {"method": "r²SCAN0, among a few collinear orders from r²SCAN's search", "program": "our DFT code", "notes": ["In a magnetic alloy or element, r²SCAN0 has several states of the d orbitals, and one of lower symmetry may lie below this one. In our tests in HSE06 one did in four of eight such metals, by 0.04 to 0.21 eV per atom. Opposed spins can themselves lower the symmetry and reach such a state, so the difference between the two orders may be off by as much."], "values": {"magnetic order": "ferrimagnetic"}, "volume_above_measured_percent": 1.9, "vCPU_hours": 70, "longest_run": "Our DFT code, r²SCAN0 relaxation (12 atoms, 126 k-points, spin-polarised, 7 steps): 44 min on 32 vCPUs (AMD EPYC)", "notes_on_the_results": {"notes": ["Its relaxed structure has space group Pmma."]}}, {"method": "r²SCANh, among a few collinear orders from r²SCAN's search", "program": "our DFT code", "qualified_as": {"magnetic order": "its energy against the other sort of order wasn't established"}, "values": {"magnetic order": "ferromagnetic"}, "volume_above_measured_percent": -3.2, "vCPU_hours": 41, "longest_run": "Our DFT code, r²SCANh single point (12 atoms, 126 k-points, spin-polarised): 18 min on 32 vCPUs (AMD EPYC)"}]}, "without_a_value": [{"methods": ["PBE+U in our DFT code"], "why": "Our set-up doesn't run it: PBE+U's Hubbard U and elements' energies were fitted to oxides, and don't hold in an alloy."}, {"methods": ["PBE0 in our DFT code"], "why": "It gave no result. The electrons lost their state as the crystal relaxed in PBE0."}, {"methods": ["SCAN in VASP"], "why": "Our set-up doesn't run it."}, {"methods": ["OFR2 in VASP"], "why": "Our set-up doesn't run it."}]}